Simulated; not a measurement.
{"formula": "FePt3", "space_group": "Pm-3m", "property": "cell", "units": {"volume": "Å³ per atom", "a": "Å"}, "notes": ["The measured volume is a single paper's, mostly at room temperature, and other papers' can differ from it by 1 or 2%.", "A calculated cell leaves out zero-point and thermal expansion, unless its method names them.", "The starting structure is a measured one from the Crystallography Open Database, with 4 atoms in the primitive cell.", "Each ground state has the lowest of a few collinear magnetic orders, which needn't be the real crystal's.", "A method without structure_from relaxed the crystal itself. Its time sums all of its runs on this crystal, with any search of magnetic orders. A method with structure_from starts from that ground state, whose runs its time leaves out, and so does one with relaxed_again_from, which then relaxes the crystal by its own method. Runs on elements and free atoms, which many crystals share, are mostly left out too. Machines differ, so like runs' times can differ severalfold. K-points are counted before symmetry."], "measured": [{"quantity": "volume", "value": 14.42, "conditions": "at an unlisted temperature", "source": "The Canadian Mineralogist 13, 117, 1975; COD 9013737"}, {"quantity": "a", "value": 3.864, "conditions": "at an unlisted temperature", "source": "The Canadian Mineralogist 13, 117, 1975; COD 9013737"}], "calculated": {"learned potentials": [{"method": "MACE-MPA-0 (a learned potential that was trained on PBE), at its own relaxed structure and not DFT's", "program": "UPET 0.3.1; MACE 0.3.16; ASE 3.30", "calculation": "a look by learned potentials", "values": {"volume": 14.95}, "minus_measured": {"volume": 0.53}, "vCPU_hours": 0.36, "longest_run": "The learned potentials MACE-MPA-0, PET-MAD, PET-OMat and PET-OMATPES, relaxation in each (20 atoms): 39 s on 4 vCPUs (AMD EPYC)", "time_is_shared_with": ["PET-OMATPES", "PET-OMat"]}, {"method": "PET-OMat (a learned potential that was trained on PBE), at its own relaxed structure and not DFT's", "program": "UPET 0.3.1; MACE 0.3.16; ASE 3.30", "calculation": "a look by learned potentials", "values": {"volume": 14.91}, "minus_measured": {"volume": 0.49}, "vCPU_hours": 0.36, "longest_run": "The learned potentials MACE-MPA-0, PET-MAD, PET-OMat and PET-OMATPES, relaxation in each (20 atoms): 39 s on 4 vCPUs (AMD EPYC)", "time_is_shared_with": ["PET-OMATPES", "MACE-MPA-0"]}, {"method": "PET-OMATPES (a learned potential that was trained on r²SCAN), at its own relaxed structure and not DFT's", "program": "UPET 0.3.1; MACE 0.3.16; ASE 3.30", "calculation": "a look by learned potentials", "values": {"volume": 14.71}, "minus_measured": {"volume": 0.29}, "vCPU_hours": 0.36, "longest_run": "The learned potentials MACE-MPA-0, PET-MAD, PET-OMat and PET-OMATPES, relaxation in each (20 atoms): 39 s on 4 vCPUs (AMD EPYC)", "time_is_shared_with": ["PET-OMat", "MACE-MPA-0"]}], "the local density approximation": [{"method": "LDA", "program": "our DFT code", "values": {"volume": 13.96, "a": 3.822}, "minus_measured": {"volume": -0.46, "a": -0.042}, "volume_above_measured_percent": -3.2, "magnetic_order": "antiferromagnetic", "vCPU_hours": 0.22, "longest_run": "Our DFT code, LDA single point with band energies (8 atoms, 784 k-points, bands at 198 k-points, spin-polarised): 21 s on 16 vCPUs (Intel Xeon)"}], "GGAs": [{"method": "BLYP", "program": "our DFT code", "values": {"volume": 15.76, "a": 3.98}, "minus_measured": {"volume": 1.34, "a": 0.116}, "volume_above_measured_percent": 9.3, "magnetic_order": "antiferromagnetic", "vCPU_hours": 0.28, "longest_run": "Our DFT code, BLYP single point with band energies (8 atoms, 686 k-points, bands at 183 k-points, spin-polarised): 36 s on 16 vCPUs (AMD EPYC)"}, {"method": "PBE", "program": "our DFT code", "values": {"volume": 14.89, "a": 3.905}, "minus_measured": {"volume": 0.47, "a": 0.041}, "volume_above_measured_percent": 3.2, "magnetic_order": "antiferromagnetic", "vCPU_hours": 0.18, "longest_run": "Our DFT code, PBE single point (8 atoms, 432 k-points, spin-polarised, light settings): 17 s on 4 vCPUs (Intel Xeon)"}, {"method": "PBEsol", "program": "our DFT code", "values": {"volume": 14.29, "a": 3.852}, "minus_measured": {"volume": -0.13, "a": -0.012}, "volume_above_measured_percent": -0.9, "magnetic_order": "antiferromagnetic", "vCPU_hours": 0.19, "longest_run": "Our DFT code, PBEsol single point (8 atoms, 432 k-points, spin-polarised, light settings): 17 s on 4 vCPUs (Intel Xeon)"}, {"method": "revPBE", "program": "our DFT code", "values": {"volume": 15.11, "a": 3.924}, "minus_measured": {"volume": 0.69, "a": 0.06}, "volume_above_measured_percent": 4.7, "magnetic_order": "antiferromagnetic", "vCPU_hours": 0.21, "longest_run": "Our DFT code, revPBE single point with band energies (8 atoms, 784 k-points, bands at 194 k-points, spin-polarised): 18 s on 16 vCPUs (AMD EPYC)"}, {"method": "RPBE", "program": "our DFT code", "values": {"volume": 15.19, "a": 3.931}, "minus_measured": {"volume": 0.77, "a": 0.067}, "volume_above_measured_percent": 5.3, "magnetic_order": "antiferromagnetic", "vCPU_hours": 0.29, "longest_run": "Our DFT code, RPBE single point with band energies (8 atoms, 784 k-points, bands at 194 k-points, spin-polarised): 40 s on 16 vCPUs (Intel Xeon)"}], "GGAs with dispersion forces": [{"method": "BEEF-vdW", "program": "VASP 6.6.1", "values": {"volume": 15.21, "a": 3.933}, "minus_measured": {"volume": 0.79, "a": 0.069}, "volume_above_measured_percent": 5.5, "magnetic_order": "antiferromagnetic"}, {"method": "PBE+D3", "program": "our DFT code", "values": {"volume": 14.44, "a": 3.865}, "minus_measured": {"volume": 0.02, "a": 0.001}, "volume_above_measured_percent": 0.1, "magnetic_order": "antiferromagnetic", "vCPU_hours": 0.18, "longest_run": "Our DFT code, PBE+D3 relaxation (4 atoms, 3,456 k-points, spin-polarised, 4 steps): 14 s on 4 vCPUs (AMD EPYC)"}, {"method": "revPBE+D3", "program": "our DFT code", "values": {"volume": 14.23, "a": 3.847}, "minus_measured": {"volume": -0.19, "a": -0.017}, "volume_above_measured_percent": -1.3, "magnetic_order": "antiferromagnetic", "vCPU_hours": 0.17, "longest_run": "Our DFT code, revPBE+D3 single point (8 atoms, 784 k-points, spin-polarised): 14 s on 4 vCPUs (AMD EPYC)"}, {"method": "vdW-DF-cx", "program": "VASP 6.6.1", "values": {"volume": 14.43, "a": 3.864}, "minus_measured": {"volume": 0.01, "a": 0.0}, "volume_above_measured_percent": 0.0, "magnetic_order": "antiferromagnetic"}], "meta-GGAs": [{"method": "LAK", "program": "VASP 6.6.1", "values": {"volume": 15.4, "a": 3.949}, "minus_measured": {"volume": 0.98, "a": 0.085}, "volume_above_measured_percent": 6.8, "magnetic_order": "ferromagnetic"}, {"method": "MS2", "program": "VASP 6.6.1", "notes": ["In our tests on magnetic metals, MS2's runs in VASP on one structure settled in states up to 0.17 eV per atom apart."], "values": {"volume": 14.3, "a": 3.853}, "minus_measured": {"volume": -0.12, "a": -0.011}, "volume_above_measured_percent": -0.8, "magnetic_order": "antiferromagnetic"}, {"method": "OFR2", "program": "VASP 6.6.1", "values": {"volume": 14.42, "a": 3.863}, "minus_measured": {"volume": 0.0, "a": -0.001}, "volume_above_measured_percent": 0.0, "magnetic_order": "antiferromagnetic"}, {"method": "revTPSS", "program": "VASP 6.6.1", "values": {"volume": 14.34, "a": 3.856}, "minus_measured": {"volume": -0.08, "a": -0.008}, "volume_above_measured_percent": -0.6, "magnetic_order": "antiferromagnetic"}, {"method": "r²SCAN", "program": "our DFT code", "values": {"volume": 14.65, "a": 3.884}, "minus_measured": {"volume": 0.23, "a": 0.02}, "volume_above_measured_percent": 1.6, "magnetic_order": "antiferromagnetic", "vCPU_hours": 1.2, "longest_run": "Our DFT code, r²SCAN single point (16 atoms, 864 k-points, spin-polarised): 81 s on 16 vCPUs (Intel Xeon)"}, {"method": "r²SCAN", "program": "VASP 6.6.1", "values": {"volume": 14.65, "a": 3.884}, "minus_measured": {"volume": 0.23, "a": 0.02}, "volume_above_measured_percent": 1.6, "magnetic_order": "antiferromagnetic"}, {"method": "r²SCAN", "program": "ABINIT 10.8.3", "values": {"volume": 14.74, "a": 3.892}, "minus_measured": {"volume": 0.32, "a": 0.028}, "volume_above_measured_percent": 2.2, "magnetic_order": "antiferromagnetic"}, {"method": "r²SCAN+D3", "program": "our DFT code", "values": {"volume": 14.46, "a": 3.867}, "minus_measured": {"volume": 0.04, "a": 0.003}, "volume_above_measured_percent": 0.2, "magnetic_order": "antiferromagnetic", "vCPU_hours": 2.3, "longest_run": "Our DFT code, r²SCAN+D3 single point (16 atoms, 864 k-points, spin-polarised): 3.6 min on 16 vCPUs (Intel Xeon)"}, {"method": "r²SCAN+D4", "program": "our DFT code", "values": {"volume": 14.54, "a": 3.874}, "minus_measured": {"volume": 0.12, "a": 0.01}, "volume_above_measured_percent": 0.8, "magnetic_order": "antiferromagnetic", "vCPU_hours": 1.8, "longest_run": "Our DFT code, r²SCAN+D4 single point (16 atoms, 864 k-points, spin-polarised): 3.0 min on 16 vCPUs (Intel Xeon)"}, {"method": "r²SCAN+rVV10", "program": "our DFT code", "values": {"volume": 14.49, "a": 3.87}, "minus_measured": {"volume": 0.07, "a": 0.006}, "volume_above_measured_percent": 0.5, "magnetic_order": "antiferromagnetic", "vCPU_hours": 1.9, "longest_run": "Our DFT code, r²SCAN+rVV10 relaxation (16 atoms, 864 k-points, spin-polarised, 4 steps): 1.8 min on 16 vCPUs (AMD EPYC)"}, {"method": "r²SCAN-L", "program": "VASP 6.6.1", "values": {"volume": 14.95, "a": 3.91}, "minus_measured": {"volume": 0.53, "a": 0.046}, "volume_above_measured_percent": 3.7, "magnetic_order": "antiferromagnetic"}], "hybrid functionals": [{"method": "B3LYP", "program": "our DFT code", "values": {"volume": 15.46, "a": 3.954}, "minus_measured": {"volume": 1.04, "a": 0.09}, "volume_above_measured_percent": 7.2, "magnetic_order": "ferromagnetic", "vCPU_hours": 12, "longest_run": "Our DFT code, B3LYP relaxation (8 atoms, 216 k-points, spin-polarised, 6 steps): 20 min on 16 vCPUs (Intel Xeon)"}, {"method": "HSE06", "program": "our DFT code", "values": {"volume": 14.74, "a": 3.892}, "minus_measured": {"volume": 0.32, "a": 0.028}, "volume_above_measured_percent": 2.2, "magnetic_order": "ferromagnetic", "vCPU_hours": 6.2, "longest_run": "Our DFT code, HSE06 relaxation (8 atoms, 216 k-points, spin-polarised, 4 steps): 7.1 min on 16 vCPUs (AMD EPYC)"}, {"method": "HSE06+D3", "program": "our DFT code", "values": {"volume": 14.2, "a": 3.844}, "minus_measured": {"volume": -0.22, "a": -0.02}, "volume_above_measured_percent": -1.6, "magnetic_order": "ferromagnetic", "vCPU_hours": 5.9, "longest_run": "Our DFT code, HSE06+D3 relaxation (8 atoms, 216 k-points, spin-polarised, 5 steps): 5.8 min on 16 vCPUs (AMD EPYC)"}, {"method": "HSEsol", "program": "our DFT code", "values": {"volume": 14.39, "a": 3.861}, "minus_measured": {"volume": -0.03, "a": -0.003}, "volume_above_measured_percent": -0.3, "magnetic_order": "ferromagnetic", "vCPU_hours": 9.7, "longest_run": "Our DFT code, HSEsol relaxation (8 atoms, 216 k-points, spin-polarised, 5 steps): 17 min on 16 vCPUs (Intel Xeon)"}, {"method": "PBE0", "program": "our DFT code", "values": {"volume": 14.75, "a": 3.893}, "minus_measured": {"volume": 0.33, "a": 0.029}, "volume_above_measured_percent": 2.3, "magnetic_order": "ferromagnetic", "vCPU_hours": 9.1, "longest_run": "Our DFT code, PBE0 relaxation (4 atoms, 432 k-points, spin-polarised, 4 steps): 8.6 min on 16 vCPUs (Intel Xeon)"}, {"method": "r²SCAN0", "program": "our DFT code", "values": {"volume": 14.59, "a": 3.879}, "minus_measured": {"volume": 0.17, "a": 0.015}, "volume_above_measured_percent": 1.2, "magnetic_order": "ferromagnetic", "vCPU_hours": 11, "longest_run": "Our DFT code, r²SCAN0 relaxation (8 atoms, 216 k-points, spin-polarised, 4 steps): 16 min on 16 vCPUs (Intel Xeon)"}, {"method": "r²SCANh", "program": "our DFT code", "values": {"volume": 14.68, "a": 3.887}, "minus_measured": {"volume": 0.26, "a": 0.023}, "volume_above_measured_percent": 1.8, "magnetic_order": "ferromagnetic", "vCPU_hours": 8.8, "longest_run": "Our DFT code, r²SCANh relaxation (8 atoms, 216 k-points, spin-polarised, 5 steps): 11 min on 16 vCPUs (Intel Xeon)"}]}, "without_a_value": [{"methods": ["AM05 in VASP", "vdW-DF2 in VASP", "rev-vdW-DF2 in VASP", "optB86b-vdW in VASP", "optB88-vdW in VASP", "vdW-DF3-opt2 in VASP", "rVV10 in VASP", "PBEsol in VASP", "PBE in VASP"], "why": "It gave no result. The electrons settled in another state when the bands were calculated."}, {"methods": ["PBE+U in our DFT code"], "why": "Our set-up doesn't run it: PBE+U's Hubbard U and elements' energies were fitted to oxides, and don't hold in an alloy."}, {"methods": ["SCAN in VASP"], "why": "Our set-up doesn't run it."}]}